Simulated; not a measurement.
{"formula": "GaAs", "space_group": "F-43m", "property": "zero-point shift of the gap", "units": {"zero-point shift of the gap": "meV"}, "notes": ["The starting structure is a measured one from the Crystallography Open Database, with 2 atoms in the primitive cell.", "A method without structure_from relaxed the crystal itself. Its time sums all of its runs on this crystal, with any search of magnetic orders. A method with structure_from starts from that ground state, whose runs its time leaves out, and so does one with relaxed_again_from, which then relaxes the crystal by its own method. Runs on elements and free atoms, which many crystals share, are mostly left out too. Machines differ, so like runs' times can differ severalfold. K-points are counted before symmetry."], "measured": [{"quantity": "zero-point shift of the gap", "value": -57, "conditions": "give or take 29, from extrapolating the gap's dependence on temperature", "source": "quoted by Roy et al., arXiv:1911.10890, 2019"}], "calculated": {"with the shift by vibrations": [{"method": "r²SCAN's harmonic phonons, and in part a learned potential's expansion of a structure that it relaxed and DFT didn't", "program": "VASP 6.6.1; our DFT code; the learned potential PET-OMAD; the learned potential PET-MAD", "structure_from": "r²SCAN", "calculation": "the gap with temperature", "values": {"zero-point shift of the gap": -66.1}, "minus_measured": {"zero-point shift of the gap": -9.1}, "vCPU_hours": 4.3, "longest_run": "VASP, r²SCAN Allen–Heine–Cardona gap renormalisation with its ground state and finite-displacement supercells (54 atoms, 1 k-point, 28×28×28 interpolated q-mesh of the 2-atom cell): 15 min on 16 vCPUs (AMD EPYC)"}]}}